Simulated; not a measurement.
{"formula": "CsCl", "space_group": "Pm-3m", "property": "thermal expansion", "units": {"linear thermal expansion": "10⁻⁶/K"}, "notes": ["The starting structure is a measured one from the Crystallography Open Database, with 2 atoms in the primitive cell.", "A method without structure_from relaxed the crystal itself. Its time sums all of its runs on this crystal, with any search of magnetic orders. A method with structure_from starts from that ground state, whose runs its time leaves out, and so does one with relaxed_again_from, which then relaxes the crystal by its own method. Runs on elements and free atoms, which many crystals share, are mostly left out too. Machines differ, so like runs' times can differ severalfold. K-points are counted before symmetry."], "notes_on_several_methods": [{"methods": "all", "note": "This first-order formula was chosen here over the full quasi-harmonic one because it matched measured expansions better, and this crystal may have been among those compared."}], "measured": [{"quantity": "linear thermal expansion", "value": 46.3, "conditions": "at room temperature", "source": "quoted by Li, Journal of Physical and Chemical Reference Data, 1976"}, {"quantity": "Grüneisen parameter", "value": 1.98, "conditions": "at 298 K", "source": "quoted by Belomestnykh et al., 2004"}], "calculated": {"learned potentials": [{"method": "PET-MAD, quasi-harmonic to first order, on a structure that the potential relaxed and DFT didn't, at 300 K", "program": "the learned potential PET-MAD", "relaxed_again_from": "r²SCAN+rVV10", "calculation": "quasi-harmonic phonons in a learned potential", "values": {"linear thermal expansion": 31.3, "Grüneisen parameter": 1.53}, "minus_measured": {"linear thermal expansion": -15.0, "Grüneisen parameter": -0.45}, "vCPU_hours": 0.051, "longest_run": "The learned potential PET-MAD, relaxation, and quasi-harmonic phonons in supercells (2-atom unit cell): 34 s on 4 vCPUs (AMD EPYC)"}, {"method": "PET-OMAD, quasi-harmonic to first order, on a structure that the potential relaxed and DFT didn't, at 300 K", "program": "the learned potential PET-OMAD", "relaxed_again_from": "r²SCAN+rVV10", "calculation": "quasi-harmonic phonons in a learned potential", "values": {"linear thermal expansion": 54.2, "Grüneisen parameter": 2.34}, "minus_measured": {"linear thermal expansion": 7.9, "Grüneisen parameter": 0.36}, "vCPU_hours": 0.037, "longest_run": "The learned potential PET-OMAD, relaxation, and quasi-harmonic phonons in supercells (2-atom unit cell): 24 s on 4 vCPUs (AMD EPYC)"}], "GGAs": [{"method": "PBEsol, quasi-harmonic to first order, at 300 K, on the crystal relaxed again in that", "program": "The DFT code; the learned potential PET-OMAD; the learned potential PET-MAD; the learned potential PET-OMat", "relaxed_again_from": "r²SCAN+rVV10", "calculation": "quasi-harmonic phonons", "notes": ["Learned potentials only chose its wavevectors and screened its stability."], "values": {"linear thermal expansion": 52.0, "Grüneisen parameter": 2.31}, "minus_measured": {"linear thermal expansion": 5.7, "Grüneisen parameter": 0.33}, "vCPU_hours": 0.27, "longest_run": "PBEsol single point (12 atoms, 24 k-points): 23 s on 4 vCPUs (Intel Xeon)"}], "meta-GGAs": [{"method": "r²SCAN+rVV10, quasi-harmonic to first order, at 300 K", "program": "The DFT code; the learned potential PET-OMAD; the learned potential PET-MAD; the learned potential PET-OMat", "structure_from": "r²SCAN+rVV10", "calculation": "quasi-harmonic phonons", "notes": ["Learned potentials only chose its wavevectors and screened its stability."], "values": {"linear thermal expansion": 38.7, "Grüneisen parameter": 2.01}, "minus_measured": {"linear thermal expansion": -7.6, "Grüneisen parameter": 0.03}, "vCPU_hours": 4.5, "longest_run": "r²SCAN+rVV10 single point (12 atoms, 36 k-points): 6.2 min on 4 vCPUs (Intel Xeon)"}]}, "without_a_value": [{"methods": ["quasi-harmonic phonons in a learned potential (potential: PET-OMat)"], "why": "It ran, and gave no value of this that we count. Its report says: The expansion isn't settled, since some modes change so steeply with strain that the approximation fails by 300 K, as it does near a soft mode or in a very anharmonic crystal."}]}